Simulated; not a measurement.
{"formula": "GdRh", "space_group": "Pm-3m", "property": "formation and cohesive energy", "units": {"formation energy": "eV per atom", "cohesive energy": "eV per atom"}, "notes": ["A measured enthalpy of formation is usually for about 298 K, and from the elements in their standard states. It includes zero-point motion and the heat that the compound and its elements take up from 0 K, which a calculated formation energy leaves out.", "The measured volume is a single paper's, mostly at room temperature, and other papers' can differ from it by 1 or 2%.", "The starting structure is a measured one from the Crystallography Open Database, with 2 atoms in the primitive cell.", "Each ground state has the lowest of a few collinear magnetic orders, which needn't be the real crystal's.", "A method without structure_from relaxed the crystal itself. Its time sums all of its runs on this crystal, with any search of magnetic orders. A method with structure_from starts from that ground state, whose runs its time leaves out, and so does one with relaxed_again_from, which then relaxes the crystal by its own method. Runs on elements and free atoms, which many crystals share, are mostly left out too. Machines differ, so like runs' times can differ severalfold. K-points are counted before symmetry."], "measured": [{"quantity": "enthalpy of formation", "value": -0.75, "conditions": "give or take 0.022, by direct synthesis calorimetry, taken here to be of the form with space group Pm-3m", "source": "Guo and Kleppa, Journal of Alloys and Compounds, 1995"}, {"quantity": "cohesive energy", "value": 5.7, "conditions": "as an enthalpy, which we made from the first enthalpy of formation above and the elements' measured enthalpies of atomisation at 298 K", "source": "for the elements, Li, A Compendium of Geochemistry, 2000, Table I-2, mostly from the NBS tables of 1982", "remark": "Vibrations, and the free atoms' spin–orbit coupling, usually put such a value below the cohesive energy that is calculated without them, most of all with light or with heavy elements."}], "calculated": {"learned potentials": [{"method": "MACE-MPA-0 (a learned potential that was trained on PBE), at its own relaxed structure and not DFT's", "program": "UPET 0.3.1; MACE 0.3.16; ASE 3.30", "values": {"formation energy": -0.8}, "minus_measured": {"formation energy": -0.05}, "vCPU_hours": 0.27, "longest_run": "The learned potentials MACE-MPA-0, PET-OMat and PET-OMATPES, relaxation in each (36 atoms): 44 s on 4 vCPUs (AMD EPYC)", "time_is_shared_with": ["PET-OMATPES", "PET-OMat"]}, {"method": "PET-OMat (a learned potential that was trained on PBE), at its own relaxed structure and not DFT's", "program": "UPET 0.3.1; MACE 0.3.16; ASE 3.30", "values": {"formation energy": -0.773}, "minus_measured": {"formation energy": -0.023}, "vCPU_hours": 0.27, "longest_run": "The learned potentials MACE-MPA-0, PET-OMat and PET-OMATPES, relaxation in each (36 atoms): 44 s on 4 vCPUs (AMD EPYC)", "time_is_shared_with": ["PET-OMATPES", "MACE-MPA-0"]}, {"method": "PET-OMATPES (a learned potential that was trained on r²SCAN), at its own relaxed structure and not DFT's", "program": "UPET 0.3.1; MACE 0.3.16; ASE 3.30", "values": {"formation energy": -0.811}, "minus_measured": {"formation energy": -0.061}, "vCPU_hours": 0.27, "longest_run": "The learned potentials MACE-MPA-0, PET-OMat and PET-OMATPES, relaxation in each (36 atoms): 44 s on 4 vCPUs (AMD EPYC)", "time_is_shared_with": ["PET-OMat", "MACE-MPA-0"]}], "the local density approximation": [{"method": "LDA", "program": "our DFT code", "notes": ["Its formation energy is from hcp Gd (space group P6_3/mmc, antiferromagnetic in LDA, unlike the real metal) and fcc Rh (space group Fm-3m).", "Its PAW files were made for PBE, and in tests two programs' LDA formation energies typically differed by 0.01 eV per atom, and by 0.02 in oxides."], "values": {"formation energy": -0.758}, "minus_measured": {"formation energy": -0.008}, "volume_above_measured_percent": -5.7, "magnetic_order": "antiferromagnetic, undecided", "vCPU_hours": 0.24, "longest_run": "Our DFT code, LDA relaxation (4 atoms, 2,744 k-points, spin-polarised, 6 steps): 31 s on 16 vCPUs (AMD EPYC)"}], "GGAs": [{"method": "AM05", "program": "VASP 6.6.1", "values": {"formation energy": -0.708}, "minus_measured": {"formation energy": 0.042}, "volume_above_measured_percent": -2.6, "magnetic_order": "ferromagnetic, undecided", "notes_on_the_results": {"notes": ["Its formation energy is from hcp Gd (space group P6_3/mmc, antiferromagnetic in AM05, unlike the real metal) and fcc Rh (space group Fm-3m)."]}}, {"method": "BLYP", "program": "our DFT code", "notes": ["Its formation energy is from hcp Gd (space group P6_3/mmc, antiferromagnetic in BLYP, unlike the real metal) and fcc Rh (space group Fm-3m)."], "values": {"formation energy": -0.896}, "minus_measured": {"formation energy": -0.146}, "volume_above_measured_percent": 7.6, "magnetic_order": "antiferromagnetic, undecided", "vCPU_hours": 0.19, "longest_run": "Our DFT code, BLYP single point with band energies (4 atoms, 2,662 k-points, bands at 249 k-points, spin-polarised): 38 s on 4 vCPUs (AMD EPYC)"}, {"method": "PBE", "program": "VASP 6.6.1", "notes": ["Its formation energy is from hcp Gd (space group P6_3/mmc, antiferromagnetic in PBE, unlike the real metal) and fcc Rh (space group Fm-3m)."], "values": {"formation energy": -0.761}, "minus_measured": {"formation energy": -0.011}, "volume_above_measured_percent": 2.6, "magnetic_order": "ferromagnetic, undecided"}, {"method": "PBE", "program": "our DFT code", "notes": ["Its formation energy is from hcp Gd (space group P6_3/mmc, antiferromagnetic in PBE, unlike the real metal) and fcc Rh (space group Fm-3m)."], "values": {"formation energy": -0.764}, "minus_measured": {"formation energy": -0.014}, "volume_above_measured_percent": 2.4, "magnetic_order": "ferromagnetic, undecided", "vCPU_hours": 0.19, "longest_run": "Our DFT code, PBE relaxation (4 atoms, 2,744 k-points, spin-polarised, 4 steps): 22 s on 16 vCPUs (AMD EPYC)"}, {"method": "PBEsol", "program": "our DFT code", "notes": ["Its formation energy is from hcp Gd (space group P6_3/mmc, antiferromagnetic in PBEsol, unlike the real metal) and fcc Rh (space group Fm-3m)."], "values": {"formation energy": -0.739}, "minus_measured": {"formation energy": 0.011}, "volume_above_measured_percent": -2.6, "magnetic_order": "ferromagnetic, undecided", "vCPU_hours": 0.3, "longest_run": "Our DFT code, PBEsol relaxation (4 atoms, 2,744 k-points, spin-polarised, 6 steps): 48 s on 16 vCPUs (Intel Xeon)"}, {"method": "PBEsol", "program": "VASP 6.6.1", "notes": ["Its formation energy is from hcp Gd (space group P6_3/mmc, antiferromagnetic in PBEsol, unlike the real metal) and fcc Rh (space group Fm-3m)."], "values": {"formation energy": -0.736}, "minus_measured": {"formation energy": 0.014}, "volume_above_measured_percent": -2.5, "magnetic_order": "ferromagnetic, undecided"}, {"method": "revPBE", "program": "our DFT code", "values": {"formation energy": -0.76}, "minus_measured": {"formation energy": -0.01}, "volume_above_measured_percent": 4.6, "magnetic_order": "ferromagnetic, undecided", "vCPU_hours": 0.23, "longest_run": "Our DFT code, revPBE relaxation (4 atoms, 2,744 k-points, spin-polarised, 4 steps): 29 s on 16 vCPUs (AMD EPYC)"}, {"method": "RPBE", "program": "our DFT code", "values": {"formation energy": -0.756}, "minus_measured": {"formation energy": -0.006}, "volume_above_measured_percent": 5.5, "magnetic_order": "ferromagnetic, undecided", "vCPU_hours": 0.2, "longest_run": "Our DFT code, RPBE relaxation (2 atoms, 5,488 k-points, spin-polarised, 4 steps): 29 s on 4 vCPUs (AMD EPYC)"}], "GGAs with dispersion forces": [{"method": "BEEF-vdW", "program": "VASP 6.6.1", "values": {"formation energy": -0.807}, "minus_measured": {"formation energy": -0.057}, "volume_above_measured_percent": 4.8, "magnetic_order": "ferromagnetic, undecided", "notes_on_the_results": {"notes": ["Its formation energy is from hcp Gd (space group P6_3/mmc, antiferromagnetic in BEEF-vdW, unlike the real metal) and fcc Rh (space group Fm-3m)."]}}, {"method": "optB86b-vdW", "program": "VASP 6.6.1", "values": {"formation energy": -0.787}, "minus_measured": {"formation energy": -0.037}, "volume_above_measured_percent": -0.4, "magnetic_order": "ferromagnetic, undecided", "notes_on_the_results": {"notes": ["Its formation energy is from hcp Gd (space group P6_3/mmc, antiferromagnetic in optB86b-vdW, unlike the real metal) and fcc Rh (space group Fm-3m)."]}}, {"method": "optB88-vdW", "program": "VASP 6.6.1", "values": {"formation energy": -0.84}, "minus_measured": {"formation energy": -0.09}, "volume_above_measured_percent": 1.5, "magnetic_order": "ferromagnetic, undecided", "notes_on_the_results": {"notes": ["Its formation energy is from hcp Gd (space group P6_3/mmc, antiferromagnetic in optB88-vdW, unlike the real metal) and fcc Rh (space group Fm-3m)."]}}, {"method": "PBE+D3", "program": "our DFT code", "values": {"formation energy": -0.784}, "minus_measured": {"formation energy": -0.034}, "volume_above_measured_percent": -1.9, "magnetic_order": "ferromagnetic, undecided", "vCPU_hours": 0.22, "longest_run": "Our DFT code, PBE+D3 relaxation (4 atoms, 2,744 k-points, spin-polarised, 6 steps): 23 s on 16 vCPUs (AMD EPYC)", "notes_on_the_results": {"notes": ["Its formation energy is from hcp Gd (space group P6_3/mmc, antiferromagnetic in PBE+D3, unlike the real metal) and fcc Rh (space group Fm-3m)."]}}, {"method": "rev-vdW-DF2", "program": "VASP 6.6.1", "values": {"formation energy": -0.788}, "minus_measured": {"formation energy": -0.038}, "volume_above_measured_percent": 0.0, "magnetic_order": "ferromagnetic, undecided", "notes_on_the_results": {"notes": ["Its formation energy is from hcp Gd (space group P6_3/mmc, antiferromagnetic in rev-vdW-DF2, unlike the real metal) and fcc Rh (space group Fm-3m)."]}}, {"method": "revPBE+D3", "program": "our DFT code", "values": {"formation energy": -0.784}, "minus_measured": {"formation energy": -0.034}, "volume_above_measured_percent": -3.5, "magnetic_order": "ferromagnetic, undecided", "vCPU_hours": 0.3, "longest_run": "Our DFT code, revPBE+D3 relaxation (4 atoms, 2,744 k-points, spin-polarised, 6 steps): 51 s on 16 vCPUs (AMD EPYC)", "notes_on_the_results": {"notes": ["Its formation energy is from hcp Gd (space group P6_3/mmc, antiferromagnetic in revPBE+D3, unlike the real metal) and fcc Rh (space group Fm-3m)."]}}, {"method": "rVV10", "program": "VASP 6.6.1", "values": {"formation energy": -0.81}, "minus_measured": {"formation energy": -0.06}, "volume_above_measured_percent": 4.3, "magnetic_order": "ferromagnetic, undecided", "notes_on_the_results": {"notes": ["Its formation energy is from hcp Gd (space group P6_3/mmc, antiferromagnetic in rVV10, unlike the real metal) and fcc Rh (space group Fm-3m)."]}}, {"method": "vdW-DF-cx", "program": "VASP 6.6.1", "values": {"formation energy": -0.765}, "minus_measured": {"formation energy": -0.015}, "volume_above_measured_percent": -2.0, "magnetic_order": "ferromagnetic, undecided", "notes_on_the_results": {"notes": ["Its formation energy is from hcp Gd (space group P6_3/mmc, antiferromagnetic in vdW-DF-cx, unlike the real metal) and fcc Rh (space group Fm-3m)."]}}, {"method": "vdW-DF2", "program": "VASP 6.6.1", "values": {"formation energy": -0.916}, "minus_measured": {"formation energy": -0.166}, "volume_above_measured_percent": 11.2, "magnetic_order": "ferromagnetic, undecided", "notes_on_the_results": {"notes": ["Its formation energy is from hcp Gd (space group P6_3/mmc, antiferromagnetic in vdW-DF2, unlike the real metal) and fcc Rh (space group Fm-3m)."]}}, {"method": "vdW-DF3-opt2", "program": "VASP 6.6.1", "values": {"formation energy": -0.787}, "minus_measured": {"formation energy": -0.037}, "volume_above_measured_percent": -0.4, "magnetic_order": "ferromagnetic, undecided", "notes_on_the_results": {"notes": ["Its formation energy is from hcp Gd (space group P6_3/mmc, antiferromagnetic in vdW-DF3-opt2, unlike the real metal) and fcc Rh (space group Fm-3m)."]}}, {"method": "BEEF-vdW, with its ensemble's spread", "program": "VASP 6.6.1", "relaxed_again_from": "r²SCAN", "magnetic_order_of_its_ground_state": "ferromagnetic", "uncertainty_of_the_calculation": {"formation energy": 0.14}, "values": {"formation energy": -0.807}, "minus_measured": {"formation energy": -0.057}}], "meta-GGAs": [{"method": "LAK", "program": "VASP 6.6.1", "values": {"formation energy": -0.783}, "minus_measured": {"formation energy": -0.033}, "volume_above_measured_percent": 9.0, "magnetic_order": "ferrimagnetic"}, {"method": "r²SCAN", "program": "our DFT code", "values": {"formation energy": -0.776, "cohesive energy": 5.51}, "minus_measured": {"formation energy": -0.026, "cohesive energy": -0.19}, "volume_above_measured_percent": 1.1, "magnetic_order": "ferromagnetic", "vCPU_hours": 0.92, "longest_run": "Our DFT code, r²SCAN single point (8 atoms, 432 k-points, spin-polarised, light settings): 83 s on 4 vCPUs (AMD EPYC)"}, {"method": "r²SCAN", "program": "VASP 6.6.1", "values": {"formation energy": -0.779, "cohesive energy": 5.5}, "minus_measured": {"formation energy": -0.029, "cohesive energy": -0.2}, "volume_above_measured_percent": 1.1, "magnetic_order": "ferromagnetic"}, {"method": "r²SCAN", "program": "ABINIT 10.8.3", "values": {"formation energy": -0.758}, "minus_measured": {"formation energy": -0.008}, "volume_above_measured_percent": 1.9, "magnetic_order": "ferromagnetic"}, {"method": "r²SCAN+D3", "program": "our DFT code", "values": {"formation energy": -0.79}, "minus_measured": {"formation energy": -0.04}, "volume_above_measured_percent": -0.9, "magnetic_order": "ferromagnetic", "vCPU_hours": 0.96, "longest_run": "Our DFT code, r²SCAN+D3 relaxation (4 atoms, 2,662 k-points, spin-polarised, 7 steps): 2.0 min on 16 vCPUs (Intel Xeon)"}, {"method": "r²SCAN+D4", "program": "our DFT code", "values": {"formation energy": -0.767}, "minus_measured": {"formation energy": -0.017}, "volume_above_measured_percent": -0.1, "magnetic_order": "ferromagnetic", "vCPU_hours": 0.86, "longest_run": "Our DFT code, r²SCAN+D4 relaxation (4 atoms, 2,662 k-points, spin-polarised, 6 steps): 80 s on 16 vCPUs (AMD EPYC)"}, {"method": "r²SCAN+rVV10", "program": "our DFT code", "values": {"formation energy": -0.775, "cohesive energy": 5.83}, "minus_measured": {"formation energy": -0.025, "cohesive energy": 0.13}, "volume_above_measured_percent": -0.5, "magnetic_order": "ferromagnetic", "vCPU_hours": 1.2, "longest_run": "Our DFT code, r²SCAN+rVV10 relaxation (4 atoms, 2,662 k-points, spin-polarised, 7 steps): 84 s on 16 vCPUs (Intel Xeon)"}], "hybrid functionals": [{"method": "B3LYP", "program": "our DFT code", "values": {"formation energy": -1.033}, "minus_measured": {"formation energy": -0.283}, "volume_above_measured_percent": 5.9, "magnetic_order": "ferromagnetic, undecided", "vCPU_hours": 8.4, "longest_run": "Our DFT code, B3LYP relaxation (4 atoms, 512 k-points, spin-polarised, 6 steps): 13 min on 16 vCPUs (AMD EPYC)"}, {"method": "HSE06", "program": "our DFT code", "values": {"formation energy": -0.887}, "minus_measured": {"formation energy": -0.137}, "volume_above_measured_percent": 2.0, "magnetic_order": "ferromagnetic, undecided", "vCPU_hours": 6.6, "longest_run": "Our DFT code, HSE06 relaxation (4 atoms, 512 k-points, spin-polarised, 4 steps): 11 min on 16 vCPUs (Intel Xeon)"}, {"method": "HSE06+D3", "program": "our DFT code", "values": {"formation energy": -0.949}, "minus_measured": {"formation energy": -0.199}, "volume_above_measured_percent": -4.2, "magnetic_order": "ferromagnetic, undecided", "vCPU_hours": 8.6, "longest_run": "Our DFT code, HSE06+D3 relaxation (4 atoms, 512 k-points, spin-polarised, 5 steps): 13 min on 16 vCPUs (AMD EPYC)"}, {"method": "HSEsol", "program": "our DFT code", "values": {"formation energy": -0.883}, "minus_measured": {"formation energy": -0.133}, "volume_above_measured_percent": -1.5, "magnetic_order": "ferromagnetic, undecided", "vCPU_hours": 7.8, "longest_run": "Our DFT code, HSEsol relaxation (4 atoms, 512 k-points, spin-polarised, 5 steps): 15 min on 16 vCPUs (Intel Xeon)"}, {"method": "PBE0", "program": "our DFT code", "values": {"formation energy": -0.918}, "minus_measured": {"formation energy": -0.168}, "volume_above_measured_percent": 2.3, "magnetic_order": "ferrimagnetic", "vCPU_hours": 4.9, "longest_run": "Our DFT code, PBE0 single point (2 atoms, 1,024 k-points, spin-polarised): 3.2 min on 16 vCPUs (AMD EPYC)"}, {"method": "r²SCAN0", "program": "our DFT code", "notes": ["Its formation energy is from hcp Gd (space group P6_3/mmc, antiferromagnetic in the lowest state that our search found in r²SCAN0, unlike the real metal) and fcc Rh (space group Fm-3m)."], "values": {"formation energy": -0.973}, "minus_measured": {"formation energy": -0.223}, "volume_above_measured_percent": 2.8, "magnetic_order": "ferrimagnetic", "vCPU_hours": 8.1, "longest_run": "Our DFT code, r²SCAN0 single point (4 atoms, 512 k-points, spin-polarised): 11 min on 16 vCPUs (AMD EPYC)"}, {"method": "r²SCANh", "program": "our DFT code", "values": {"formation energy": -0.846}, "minus_measured": {"formation energy": -0.096}, "volume_above_measured_percent": 1.6, "magnetic_order": "ferrimagnetic", "vCPU_hours": 3.0, "longest_run": "Our DFT code, r²SCANh relaxation (2 atoms, 1,024 k-points, spin-polarised, 4 steps): 2.2 min on 16 vCPUs (AMD EPYC)"}]}, "without_a_value": [{"methods": ["SCAN in VASP"], "why": "Our set-up doesn't run it."}, {"methods": ["revTPSS in VASP"], "why": "Our set-up doesn't run it."}, {"methods": ["MS2 in VASP"], "why": "Our set-up doesn't run it."}, {"methods": ["r²SCAN-L in VASP"], "why": "Our set-up doesn't run it."}, {"methods": ["OFR2 in VASP"], "why": "Our set-up doesn't run it."}, {"methods": ["AFQMC on cohesion, on r²SCAN in our DFT code"], "why": "Our set-up doesn't run it: AFQMC isn't set up for Gd, for want of an atomic dataset with which its Hartree–Fock and RPA parts are known to be sound."}, {"methods": ["diffusion Monte Carlo on cohesion, on r²SCAN in our DFT code"], "why": "Our set-up doesn't run it: This tool has no energy for a free atom of Gd."}, {"methods": ["the RPA on formation and cohesion, on r²SCAN in our DFT code"], "why": "It ran, and gave no value of this that we count. Its report says: This result is too unsure to count as a result, since GdRh's electrons didn't settle in the same state in all of its runs."}]}